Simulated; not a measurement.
{"formula": "BaAg2SnS4", "space_group": "I222", "property": "cell", "units": {"volume": "Å³ per atom", "a": "Å", "b": "Å", "c": "Å"}, "notes": ["The measured volume is a single paper's, mostly at room temperature, and other papers' can differ from it by 1 or 2%.", "A calculated cell leaves out zero-point and thermal expansion, unless its method names them.", "The starting structure is a measured one from the Crystallography Open Database, with 8 atoms in the primitive cell.", "A method without structure_from relaxed the crystal itself. Its time sums all of its runs on this crystal, with any search of magnetic orders. A method with structure_from starts from that ground state, whose runs its time leaves out, and so does one with relaxed_again_from, which then relaxes the crystal by its own method. Runs on elements and free atoms, which many crystals share, are mostly left out too. Machines differ, so like runs' times can differ severalfold. K-points are counted before symmetry."], "measured": [{"quantity": "volume", "value": 24.78, "conditions": "at an unlisted temperature", "source": "Teske and Vetter, Zeitschrift für anorganische und allgemeine Chemie 427, 200, 1976; COD 1509717"}, {"quantity": "a", "value": 6.854, "conditions": "at an unlisted temperature", "source": "Teske and Vetter, Zeitschrift für anorganische und allgemeine Chemie 427, 200, 1976; COD 1509717"}, {"quantity": "b", "value": 7.127, "conditions": "at an unlisted temperature", "source": "Teske and Vetter, Zeitschrift für anorganische und allgemeine Chemie 427, 200, 1976; COD 1509717"}, {"quantity": "c", "value": 8.117, "conditions": "at an unlisted temperature", "source": "Teske and Vetter, Zeitschrift für anorganische und allgemeine Chemie 427, 200, 1976; COD 1509717"}], "calculated": {"the local density approximation": [{"method": "LDA", "program": "our DFT code", "values": {"volume": 23.29, "a": 6.714, "b": 6.969, "c": 7.962}, "minus_measured": {"volume": -1.49, "a": -0.14, "b": -0.158, "c": -0.155}, "volume_above_measured_percent": -6.0, "vCPU_hours": 0.096, "longest_run": "Our DFT code, LDA single point with band energies (8 atoms, 5×5×5 k-mesh, bands at 153 k-points): 23 s on 4 vCPUs (AMD EPYC)"}], "GGAs": [{"method": "AM05", "program": "VASP 6.6.1", "values": {"volume": 24.85, "a": 6.755, "b": 7.193, "c": 8.185}, "minus_measured": {"volume": 0.07, "a": -0.099, "b": 0.066, "c": 0.068}, "volume_above_measured_percent": 0.3}, {"method": "BLYP", "program": "our DFT code", "values": {"volume": 28.56, "a": 6.978, "b": 7.722, "c": 8.482}, "minus_measured": {"volume": 3.78, "a": 0.124, "b": 0.595, "c": 0.365}, "volume_above_measured_percent": 15.3, "vCPU_hours": 0.16, "longest_run": "Our DFT code, BLYP relaxation (8 atoms, 96 k-points, 8 steps): 23 s on 4 vCPUs (Intel Xeon)"}, {"method": "PBE", "program": "VASP 6.6.1", "values": {"volume": 26.1, "a": 6.853, "b": 7.354, "c": 8.285}, "minus_measured": {"volume": 1.32, "a": -0.001, "b": 0.227, "c": 0.168}, "volume_above_measured_percent": 5.3}, {"method": "PBE", "program": "our DFT code", "values": {"volume": 26.12, "a": 6.856, "b": 7.348, "c": 8.297}, "minus_measured": {"volume": 1.34, "a": 0.002, "b": 0.221, "c": 0.18}, "volume_above_measured_percent": 5.4, "vCPU_hours": 0.12, "longest_run": "Our DFT code, PBE relaxation (8 atoms, 96 k-points, 6 steps): 17 s on 4 vCPUs (Intel Xeon)"}, {"method": "PBEsol", "program": "our DFT code", "values": {"volume": 24.24, "a": 6.766, "b": 7.092, "c": 8.082}, "minus_measured": {"volume": -0.54, "a": -0.088, "b": -0.035, "c": -0.035}, "volume_above_measured_percent": -2.2, "vCPU_hours": 0.14, "longest_run": "Our DFT code, PBEsol single point with band energies (8 atoms, 5×5×5 k-mesh, bands at 153 k-points): 19 s on 4 vCPUs (AMD EPYC)"}, {"method": "PBEsol", "program": "VASP 6.6.1", "values": {"volume": 24.27, "a": 6.763, "b": 7.105, "c": 8.083}, "minus_measured": {"volume": -0.51, "a": -0.091, "b": -0.022, "c": -0.034}, "volume_above_measured_percent": -2.1}, {"method": "revPBE", "program": "our DFT code", "values": {"volume": 27.47, "a": 6.896, "b": 7.591, "c": 8.397}, "minus_measured": {"volume": 2.69, "a": 0.042, "b": 0.464, "c": 0.28}, "volume_above_measured_percent": 10.9, "vCPU_hours": 0.12, "longest_run": "Our DFT code, revPBE relaxation (8 atoms, 96 k-points, 7 steps): 20 s on 4 vCPUs (Intel Xeon)"}, {"method": "RPBE", "program": "our DFT code", "values": {"volume": 28.03, "a": 6.915, "b": 7.699, "c": 8.423}, "minus_measured": {"volume": 3.25, "a": 0.061, "b": 0.572, "c": 0.306}, "volume_above_measured_percent": 13.1, "vCPU_hours": 0.17, "longest_run": "Our DFT code, RPBE relaxation (8 atoms, 96 k-points, 7 steps): 21 s on 4 vCPUs (Intel Xeon)"}], "GGAs with dispersion forces": [{"method": "BEEF-vdW", "program": "VASP 6.6.1", "values": {"volume": 26.8, "a": 6.935, "b": 7.464, "c": 8.285}, "minus_measured": {"volume": 2.02, "a": 0.081, "b": 0.337, "c": 0.168}, "volume_above_measured_percent": 8.2}, {"method": "optB86b-vdW", "program": "VASP 6.6.1", "values": {"volume": 24.8, "a": 6.847, "b": 7.178, "c": 8.073}, "minus_measured": {"volume": 0.02, "a": -0.007, "b": 0.051, "c": -0.044}, "volume_above_measured_percent": 0.1}, {"method": "optB88-vdW", "program": "VASP 6.6.1", "values": {"volume": 25.39, "a": 6.886, "b": 7.255, "c": 8.133}, "minus_measured": {"volume": 0.61, "a": 0.032, "b": 0.128, "c": 0.016}, "volume_above_measured_percent": 2.5}, {"method": "PBE+D3", "program": "our DFT code", "values": {"volume": 24.5, "a": 6.835, "b": 7.131, "c": 8.041}, "minus_measured": {"volume": -0.28, "a": -0.019, "b": 0.004, "c": -0.076}, "volume_above_measured_percent": -1.1, "vCPU_hours": 0.12, "longest_run": "Our DFT code, PBE+D3 single point with band energies (8 atoms, 5×5×5 k-mesh, bands at 102 k-points): 15 s on 4 vCPUs (AMD EPYC)"}, {"method": "rev-vdW-DF2", "program": "VASP 6.6.1", "values": {"volume": 24.97, "a": 6.852, "b": 7.198, "c": 8.099}, "minus_measured": {"volume": 0.19, "a": -0.002, "b": 0.071, "c": -0.018}, "volume_above_measured_percent": 0.8}, {"method": "revPBE+D3", "program": "our DFT code", "values": {"volume": 24.09, "a": 6.858, "b": 7.097, "c": 7.919}, "minus_measured": {"volume": -0.69, "a": 0.004, "b": -0.03, "c": -0.198}, "volume_above_measured_percent": -2.8, "vCPU_hours": 0.13, "longest_run": "Our DFT code, revPBE+D3 single point with band energies (8 atoms, 5×5×5 k-mesh, bands at 153 k-points): 21 s on 4 vCPUs (Intel Xeon)"}, {"method": "rVV10", "program": "VASP 6.6.1", "values": {"volume": 25.76, "a": 6.933, "b": 7.267, "c": 8.18}, "minus_measured": {"volume": 0.98, "a": 0.079, "b": 0.14, "c": 0.063}, "volume_above_measured_percent": 4.0}, {"method": "vdW-DF-cx", "program": "VASP 6.6.1", "values": {"volume": 24.37, "a": 6.813, "b": 7.136, "c": 8.021}, "minus_measured": {"volume": -0.41, "a": -0.041, "b": 0.009, "c": -0.096}, "volume_above_measured_percent": -1.6}, {"method": "vdW-DF2", "program": "VASP 6.6.1", "values": {"volume": 28.15, "a": 7.076, "b": 7.581, "c": 8.397}, "minus_measured": {"volume": 3.37, "a": 0.222, "b": 0.454, "c": 0.28}, "volume_above_measured_percent": 13.6}, {"method": "vdW-DF3-opt2", "program": "VASP 6.6.1", "values": {"volume": 24.73, "a": 6.845, "b": 7.161, "c": 8.071}, "minus_measured": {"volume": -0.05, "a": -0.009, "b": 0.034, "c": -0.046}, "volume_above_measured_percent": -0.2}], "meta-GGAs": [{"method": "LAK", "program": "VASP 6.6.1", "values": {"volume": 26.73, "a": 7.007, "b": 7.341, "c": 8.315}, "minus_measured": {"volume": 1.95, "a": 0.153, "b": 0.214, "c": 0.198}, "volume_above_measured_percent": 7.9}, {"method": "MS2", "program": "VASP 6.6.1", "values": {"volume": 25.36, "a": 6.825, "b": 7.254, "c": 8.195}, "minus_measured": {"volume": 0.58, "a": -0.029, "b": 0.127, "c": 0.078}, "volume_above_measured_percent": 2.3}, {"method": "r²SCAN", "program": "our DFT code", "values": {"volume": 25.39, "a": 6.862, "b": 7.232, "c": 8.188}, "minus_measured": {"volume": 0.61, "a": 0.008, "b": 0.105, "c": 0.071}, "volume_above_measured_percent": 2.5, "vCPU_hours": 0.14, "longest_run": "Our DFT code, r²SCAN single point with band energies (8 atoms, 5×5×5 k-mesh, bands at 102 k-points): 31 s on 4 vCPUs (Intel Xeon)"}, {"method": "r²SCAN", "program": "VASP 6.6.1", "values": {"volume": 25.42, "a": 6.858, "b": 7.232, "c": 8.202}, "minus_measured": {"volume": 0.64, "a": 0.004, "b": 0.105, "c": 0.085}, "volume_above_measured_percent": 2.6}, {"method": "r²SCAN", "program": "ABINIT 10.8.3", "values": {"volume": 25.56, "a": 6.86, "b": 7.244, "c": 8.232}, "minus_measured": {"volume": 0.78, "a": 0.006, "b": 0.117, "c": 0.115}, "volume_above_measured_percent": 3.2}, {"method": "r²SCAN+D3", "program": "our DFT code", "values": {"volume": 24.71, "a": 6.851, "b": 7.137, "c": 8.087}, "minus_measured": {"volume": -0.07, "a": -0.003, "b": 0.01, "c": -0.03}, "volume_above_measured_percent": -0.3, "vCPU_hours": 0.14, "longest_run": "Our DFT code, r²SCAN+D3 single point with band energies (8 atoms, 5×5×5 k-mesh, bands at 102 k-points): 19 s on 4 vCPUs (AMD EPYC)"}, {"method": "r²SCAN+D4", "program": "our DFT code", "values": {"volume": 25.08, "a": 6.843, "b": 7.191, "c": 8.155}, "minus_measured": {"volume": 0.3, "a": -0.011, "b": 0.064, "c": 0.038}, "volume_above_measured_percent": 1.2, "vCPU_hours": 0.15, "longest_run": "Our DFT code, r²SCAN+D4 single point with band energies (8 atoms, 5×5×5 k-mesh, bands at 102 k-points): 20 s on 4 vCPUs (AMD EPYC)"}, {"method": "r²SCAN+rVV10", "program": "our DFT code", "values": {"volume": 24.72, "a": 6.854, "b": 7.139, "c": 8.085}, "minus_measured": {"volume": -0.06, "a": 0.0, "b": 0.012, "c": -0.032}, "volume_above_measured_percent": -0.2, "vCPU_hours": 0.23, "longest_run": "Our DFT code, r²SCAN+rVV10 relaxation (8 atoms, 96 k-points, 7 steps): 21 s on 16 vCPUs (AMD EPYC)"}, {"method": "SCAN", "program": "VASP 6.6.1", "values": {"volume": 25.29, "a": 6.83, "b": 7.222, "c": 8.204}, "minus_measured": {"volume": 0.51, "a": -0.024, "b": 0.095, "c": 0.087}, "volume_above_measured_percent": 2.1}], "hybrid functionals": [{"method": "B3LYP", "program": "our DFT code", "values": {"volume": 27.55, "a": 6.939, "b": 7.537, "c": 8.429}, "minus_measured": {"volume": 2.77, "a": 0.085, "b": 0.41, "c": 0.312}, "volume_above_measured_percent": 11.2, "vCPU_hours": 1.0, "longest_run": "Our DFT code, B3LYP single point (8 atoms, 45 k-points): 52 s on 16 vCPUs (Intel Xeon)"}, {"method": "HSE06", "program": "our DFT code", "values": {"volume": 25.65, "a": 6.851, "b": 7.286, "c": 8.222}, "minus_measured": {"volume": 0.87, "a": -0.003, "b": 0.159, "c": 0.105}, "volume_above_measured_percent": 3.5, "vCPU_hours": 0.87, "longest_run": "Our DFT code, HSE06 single point (8 atoms, 45 k-points, spin-polarised): 53 s on 16 vCPUs (AMD EPYC)"}, {"method": "HSE06", "program": "VASP 6.6.1", "values": {"volume": 25.76, "a": 6.852, "b": 7.318, "c": 8.218}, "minus_measured": {"volume": 0.98, "a": -0.002, "b": 0.191, "c": 0.101}, "volume_above_measured_percent": 3.9}, {"method": "HSE06+D3", "program": "our DFT code", "values": {"volume": 23.81, "a": 6.843, "b": 7.019, "c": 7.93}, "minus_measured": {"volume": -0.97, "a": -0.011, "b": -0.108, "c": -0.187}, "volume_above_measured_percent": -3.9, "vCPU_hours": 0.87, "longest_run": "Our DFT code, HSE06+D3 single point (8 atoms, 45 k-points, spin-polarised): 42 s on 16 vCPUs (AMD EPYC)"}, {"method": "HSEsol", "program": "our DFT code", "values": {"volume": 24.41, "a": 6.787, "b": 7.114, "c": 8.088}, "minus_measured": {"volume": -0.37, "a": -0.067, "b": -0.013, "c": -0.029}, "volume_above_measured_percent": -1.5, "vCPU_hours": 5.5, "longest_run": "Our DFT code, HSEsol single point (8 atoms, 96 k-points): 7.4 min on 16 vCPUs (AMD EPYC)"}, {"method": "PBE0", "program": "our DFT code", "values": {"volume": 25.6, "a": 6.85, "b": 7.281, "c": 8.215}, "minus_measured": {"volume": 0.82, "a": -0.004, "b": 0.154, "c": 0.098}, "volume_above_measured_percent": 3.3, "vCPU_hours": 0.93, "longest_run": "Our DFT code, PBE0 single point (8 atoms, 45 k-points, spin-polarised): 63 s on 16 vCPUs (AMD EPYC)"}, {"method": "r²SCAN0", "program": "our DFT code", "values": {"volume": 25.26, "a": 6.866, "b": 7.198, "c": 8.177}, "minus_measured": {"volume": 0.48, "a": 0.012, "b": 0.071, "c": 0.06}, "volume_above_measured_percent": 1.9, "vCPU_hours": 1.1, "longest_run": "Our DFT code, r²SCAN0 single point (8 atoms, 45 k-points, spin-polarised): 57 s on 16 vCPUs (AMD EPYC)"}, {"method": "r²SCANh", "program": "our DFT code", "values": {"volume": 25.35, "a": 6.856, "b": 7.229, "c": 8.184}, "minus_measured": {"volume": 0.57, "a": 0.002, "b": 0.102, "c": 0.067}, "volume_above_measured_percent": 2.3, "vCPU_hours": 1.2, "longest_run": "Our DFT code, r²SCANh single point (8 atoms, 45 k-points, spin-polarised): 1.9 min on 16 vCPUs (AMD EPYC)"}]}, "without_a_value": [{"methods": ["revTPSS in VASP"], "why": "Our set-up doesn't run it."}, {"methods": ["r²SCAN-L in VASP"], "why": "Our set-up doesn't run it."}, {"methods": ["OFR2 in VASP"], "why": "Our set-up doesn't run it."}]}